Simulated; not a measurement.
{"formula": "CsF", "space_group": "Fm-3m", "property": "heat capacity and entropy", "units": {"heat capacity": "J/(K·mol of atoms)", "standard entropy": "J/(K·mol of atoms)"}, "notes": ["A measured heat capacity is at constant pressure, and so tends to lie above one at constant volume. It also includes any share of the spins and of the conduction electrons.", "A measured entropy includes any share of the spins and of the conduction electrons, and what expansion adds, which a value at a fixed volume leaves out.", "The starting structure is a measured one from the Crystallography Open Database, with 2 atoms in the primitive cell.", "A method without structure_from relaxed the crystal itself. Its time sums all of its runs on this crystal, with any search of magnetic orders. A method with structure_from starts from that ground state, whose runs its time leaves out, and so does one with relaxed_again_from, which then relaxes the crystal by its own method. Runs on elements and free atoms, which many crystals share, are mostly left out too. Machines differ, so like runs' times can differ severalfold. K-points are counted before symmetry."], "measured": [{"quantity": "heat capacity", "value": 25.55, "conditions": "at 298 K, from a thermochemical table", "source": "quoted by the CRC Handbook of Chemistry and Physics, 2000"}, {"quantity": "standard entropy", "value": 46.4, "conditions": "at 298 K, from a thermochemical table", "source": "quoted by the CRC Handbook of Chemistry and Physics, 2000"}], "calculated": {"learned potentials": [{"method": "PET-MAD, quasi-harmonic to first order, at constant pressure, on a structure that the potential relaxed and DFT didn't, at 300 K", "program": "the learned potential PET-MAD", "relaxed_again_from": "r²SCAN", "calculation": "quasi-harmonic phonons in a learned potential", "values": {"heat capacity": 25.2}, "minus_measured": {"heat capacity": -0.4}, "vCPU_hours": 0.06, "longest_run": "The learned potential PET-MAD, relaxation, and quasi-harmonic phonons in supercells (2-atom unit cell): 37 s on 4 vCPUs (AMD EPYC)"}, {"method": "PET-OMAD, quasi-harmonic to first order, at constant pressure, on a structure that the potential relaxed and DFT didn't, at 300 K", "program": "the learned potential PET-OMAD", "relaxed_again_from": "r²SCAN", "calculation": "quasi-harmonic phonons in a learned potential", "values": {"heat capacity": 25.9}, "minus_measured": {"heat capacity": 0.3}, "vCPU_hours": 0.042, "longest_run": "The learned potential PET-OMAD, relaxation, and quasi-harmonic phonons in supercells (2-atom unit cell): 29 s on 4 vCPUs (AMD EPYC)"}, {"method": "PET-OMat, quasi-harmonic to first order, at constant pressure, on a structure that the potential relaxed and DFT didn't, at 300 K", "program": "the learned potential PET-OMat", "relaxed_again_from": "r²SCAN", "calculation": "quasi-harmonic phonons in a learned potential", "values": {"heat capacity": 26.2}, "minus_measured": {"heat capacity": 0.6}, "vCPU_hours": 0.052, "longest_run": "The learned potential PET-OMat, relaxation, and quasi-harmonic phonons in supercells (2-atom unit cell): 34 s on 4 vCPUs (AMD EPYC)"}], "GGAs": [{"method": "PBEsol, quasi-harmonic to first order, at constant pressure, with the electrons' part, if any, at 300 K, on the crystal relaxed again in that", "program": "The DFT code; the learned potential PET-OMAD; the learned potential PET-MAD; the learned potential PET-OMat", "relaxed_again_from": "r²SCAN", "calculation": "quasi-harmonic phonons", "notes": ["Learned potentials only chose its wavevectors and screened its stability."], "values": {"heat capacity": 25.9}, "minus_measured": {"heat capacity": 0.3}, "vCPU_hours": 0.5, "longest_run": "PBEsol single point (12 atoms, 36 k-points): 27 s on 4 vCPUs (Intel Xeon)"}], "meta-GGAs": [{"method": "r²SCAN, quasi-harmonic to first order, at constant pressure, with the electrons' part, if any, at 300 K", "program": "The DFT code; the learned potential PET-OMAD; the learned potential PET-MAD; the learned potential PET-OMat", "structure_from": "r²SCAN", "calculation": "quasi-harmonic phonons", "notes": ["Learned potentials only chose its wavevectors and screened its stability."], "values": {"heat capacity": 25.6}, "minus_measured": {"heat capacity": 0.1}, "vCPU_hours": 1.5, "longest_run": "r²SCAN single point (12 atoms, 3×3×3 k-mesh): 85 s on 4 vCPUs (Intel Xeon)"}]}}